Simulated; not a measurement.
{"formula": "YAg", "space_group": "Pm-3m", "property": "cell", "units": {"volume": "Å³ per atom", "a": "Å"}, "notes": ["The measured volume is a single paper's, mostly at room temperature, and other papers' can differ from it by 1 or 2%.", "A calculated cell leaves out zero-point and thermal expansion, unless its method names them.", "The starting structure is a measured one from the Crystallography Open Database, with 2 atoms in the primitive cell.", "A method without structure_from relaxed the crystal itself. Its time sums all of its runs on this crystal, with any search of magnetic orders. A method with structure_from starts from that ground state, whose runs its time leaves out, and so does one with relaxed_again_from, which then relaxes the crystal by its own method. Runs on elements and free atoms, which many crystals share, are mostly left out too. Machines differ, so like runs' times can differ severalfold. K-points are counted before symmetry."], "measured": [{"quantity": "volume", "value": 23.52, "conditions": "at an unlisted temperature", "source": "IMD special report series 10, 303, 1964; COD 1509564"}, {"quantity": "a", "value": 3.61, "conditions": "at an unlisted temperature", "source": "IMD special report series 10, 303, 1964; COD 1509564"}], "calculated": {"learned potentials": [{"method": "MACE-MPA-0 (a learned potential that was trained on PBE), at its own relaxed structure and not DFT's", "program": "UPET 0.3.1; MACE 0.3.16; ASE 3.30", "calculation": "a look by learned potentials", "values": {"volume": 24.36}, "minus_measured": {"volume": 0.84}, "vCPU_hours": 0.36, "longest_run": "The learned potentials MACE-MPA-0, PET-MAD, PET-OMat and PET-OMATPES, relaxation in each (34 atoms): 30 s on 4 vCPUs (AMD EPYC)", "time_is_shared_with": ["PET-MAD", "PET-OMATPES", "PET-OMat"]}, {"method": "PET-MAD (a learned potential that was trained on r²SCAN), at its own relaxed structure and not DFT's", "program": "UPET 0.3.1; MACE 0.3.16; ASE 3.30", "calculation": "a look by learned potentials", "values": {"volume": 23.97}, "minus_measured": {"volume": 0.45}, "vCPU_hours": 0.36, "longest_run": "The learned potentials MACE-MPA-0, PET-MAD, PET-OMat and PET-OMATPES, relaxation in each (34 atoms): 30 s on 4 vCPUs (AMD EPYC)", "time_is_shared_with": ["PET-OMATPES", "PET-OMat", "MACE-MPA-0"]}, {"method": "PET-OMat (a learned potential that was trained on PBE), at its own relaxed structure and not DFT's", "program": "UPET 0.3.1; MACE 0.3.16; ASE 3.30", "calculation": "a look by learned potentials", "values": {"volume": 24.2}, "minus_measured": {"volume": 0.68}, "vCPU_hours": 0.36, "longest_run": "The learned potentials MACE-MPA-0, PET-MAD, PET-OMat and PET-OMATPES, relaxation in each (34 atoms): 30 s on 4 vCPUs (AMD EPYC)", "time_is_shared_with": ["PET-MAD", "PET-OMATPES", "MACE-MPA-0"]}, {"method": "PET-OMATPES (a learned potential that was trained on r²SCAN), at its own relaxed structure and not DFT's", "program": "UPET 0.3.1; MACE 0.3.16; ASE 3.30", "calculation": "a look by learned potentials", "values": {"volume": 23.84}, "minus_measured": {"volume": 0.32}, "vCPU_hours": 0.36, "longest_run": "The learned potentials MACE-MPA-0, PET-MAD, PET-OMat and PET-OMATPES, relaxation in each (34 atoms): 30 s on 4 vCPUs (AMD EPYC)", "time_is_shared_with": ["PET-MAD", "PET-OMat", "MACE-MPA-0"]}], "the local density approximation": [{"method": "LDA", "program": "our DFT code", "values": {"volume": 22.16, "a": 3.539}, "minus_measured": {"volume": -1.36, "a": -0.071}, "volume_above_measured_percent": -5.8, "vCPU_hours": 0.047, "longest_run": "Our DFT code, LDA relaxation (2 atoms, 2,048 k-points, 5 steps): 8 s on 4 vCPUs (Intel Xeon)"}], "GGAs": [{"method": "BLYP", "program": "our DFT code", "values": {"volume": 25.22, "a": 3.695}, "minus_measured": {"volume": 1.7, "a": 0.085}, "volume_above_measured_percent": 7.2, "vCPU_hours": 0.044, "longest_run": "Our DFT code, BLYP relaxation (2 atoms, 4,394 k-points, 4 steps): 8 s on 4 vCPUs (Intel Xeon)"}, {"method": "PBE", "program": "VASP 6.6.1", "values": {"volume": 24.21, "a": 3.645}, "minus_measured": {"volume": 0.69, "a": 0.035}, "volume_above_measured_percent": 2.9}, {"method": "PBE", "program": "our DFT code", "values": {"volume": 24.2, "a": 3.644}, "minus_measured": {"volume": 0.68, "a": 0.034}, "volume_above_measured_percent": 2.9, "vCPU_hours": 0.034, "longest_run": "Our DFT code, PBE single point (4 atoms, 512 k-points, spin-polarised, light settings): 8 s on 4 vCPUs (Intel Xeon)"}, {"method": "PBEsol", "program": "our DFT code", "values": {"volume": 23.0, "a": 3.583}, "minus_measured": {"volume": -0.52, "a": -0.027}, "volume_above_measured_percent": -2.2, "vCPU_hours": 0.041, "longest_run": "Our DFT code, PBEsol relaxation (2 atoms, 4,394 k-points, 3 steps): 6 s on 4 vCPUs (Intel Xeon)"}, {"method": "PBEsol", "program": "VASP 6.6.1", "values": {"volume": 23.0, "a": 3.583}, "minus_measured": {"volume": -0.52, "a": -0.027}, "volume_above_measured_percent": -2.2}, {"method": "revPBE", "program": "our DFT code", "values": {"volume": 24.83, "a": 3.675}, "minus_measured": {"volume": 1.31, "a": 0.065}, "volume_above_measured_percent": 5.5, "vCPU_hours": 0.031, "longest_run": "Our DFT code, revPBE relaxation (2 atoms, 4,394 k-points, 4 steps): 5 s on 4 vCPUs (AMD EPYC)"}, {"method": "RPBE", "program": "our DFT code", "values": {"volume": 25.07, "a": 3.688}, "minus_measured": {"volume": 1.55, "a": 0.078}, "volume_above_measured_percent": 6.6, "vCPU_hours": 0.046, "longest_run": "Our DFT code, RPBE relaxation (2 atoms, 4,394 k-points, 4 steps): 11 s on 4 vCPUs (Intel Xeon)"}], "GGAs with dispersion forces": [{"method": "BEEF-vdW", "program": "VASP 6.6.1", "values": {"volume": 24.64, "a": 3.666}, "minus_measured": {"volume": 1.12, "a": 0.056}, "volume_above_measured_percent": 4.8}, {"method": "optB86b-vdW", "program": "VASP 6.6.1", "values": {"volume": 23.41, "a": 3.604}, "minus_measured": {"volume": -0.11, "a": -0.006}, "volume_above_measured_percent": -0.5}, {"method": "PBE+D3", "program": "our DFT code", "values": {"volume": 23.16, "a": 3.592}, "minus_measured": {"volume": -0.36, "a": -0.018}, "volume_above_measured_percent": -1.5, "vCPU_hours": 0.046, "longest_run": "Our DFT code, PBE+D3 single point (4 atoms, 864 k-points, spin-polarised, light settings): 12 s on 4 vCPUs (Intel Xeon)"}, {"method": "rev-vdW-DF2", "program": "VASP 6.6.1", "values": {"volume": 23.52, "a": 3.61}, "minus_measured": {"volume": 0.0, "a": 0.0}, "volume_above_measured_percent": 0.0}, {"method": "revPBE+D3", "program": "our DFT code", "values": {"volume": 22.86, "a": 3.576}, "minus_measured": {"volume": -0.66, "a": -0.034}, "volume_above_measured_percent": -2.8, "vCPU_hours": 0.043, "longest_run": "Our DFT code, revPBE+D3 single point (4 atoms, 864 k-points, spin-polarised, light settings): 10 s on 4 vCPUs (Intel Xeon)"}, {"method": "rVV10", "program": "VASP 6.6.1", "values": {"volume": 24.39, "a": 3.654}, "minus_measured": {"volume": 0.87, "a": 0.044}, "volume_above_measured_percent": 3.7}, {"method": "vdW-DF-cx", "program": "VASP 6.6.1", "values": {"volume": 23.1, "a": 3.588}, "minus_measured": {"volume": -0.42, "a": -0.022}, "volume_above_measured_percent": -1.8}, {"method": "vdW-DF2", "program": "VASP 6.6.1", "values": {"volume": 25.78, "a": 3.722}, "minus_measured": {"volume": 2.26, "a": 0.112}, "volume_above_measured_percent": 9.6}, {"method": "vdW-DF3-opt2", "program": "VASP 6.6.1", "values": {"volume": 23.4, "a": 3.604}, "minus_measured": {"volume": -0.12, "a": -0.006}, "volume_above_measured_percent": -0.5}], "meta-GGAs": [{"method": "LAK", "program": "VASP 6.6.1", "values": {"volume": 25.5, "a": 3.709}, "minus_measured": {"volume": 1.98, "a": 0.099}, "volume_above_measured_percent": 8.4}, {"method": "MS2", "program": "VASP 6.6.1", "values": {"volume": 23.59, "a": 3.613}, "minus_measured": {"volume": 0.07, "a": 0.003}, "volume_above_measured_percent": 0.3}, {"method": "revTPSS", "program": "VASP 6.6.1", "values": {"volume": 23.37, "a": 3.602}, "minus_measured": {"volume": -0.15, "a": -0.008}, "volume_above_measured_percent": -0.7}, {"method": "r²SCAN", "program": "our DFT code", "values": {"volume": 23.82, "a": 3.625}, "minus_measured": {"volume": 0.3, "a": 0.015}, "volume_above_measured_percent": 1.3, "vCPU_hours": 0.069, "longest_run": "Our DFT code, r²SCAN single point (4 atoms, 512 k-points, spin-polarised, light settings): 12 s on 4 vCPUs (Intel Xeon)"}, {"method": "r²SCAN", "program": "VASP 6.6.1", "values": {"volume": 23.83, "a": 3.626}, "minus_measured": {"volume": 0.31, "a": 0.016}, "volume_above_measured_percent": 1.3}, {"method": "r²SCAN", "program": "ABINIT 10.8.3", "values": {"volume": 23.81, "a": 3.625}, "minus_measured": {"volume": 0.29, "a": 0.015}, "volume_above_measured_percent": 1.2}, {"method": "r²SCAN+D3", "program": "our DFT code", "values": {"volume": 23.34, "a": 3.601}, "minus_measured": {"volume": -0.18, "a": -0.009}, "volume_above_measured_percent": -0.8, "vCPU_hours": 0.091, "longest_run": "Our DFT code, r²SCAN+D3 single point (4 atoms, 864 k-points, spin-polarised, light settings): 18 s on 4 vCPUs (Intel Xeon)"}, {"method": "r²SCAN+D4", "program": "our DFT code", "values": {"volume": 23.57, "a": 3.612}, "minus_measured": {"volume": 0.05, "a": 0.002}, "volume_above_measured_percent": 0.2, "vCPU_hours": 0.076, "longest_run": "Our DFT code, r²SCAN+D4 single point (4 atoms, 512 k-points, spin-polarised, light settings): 14 s on 4 vCPUs (Intel Xeon)"}, {"method": "r²SCAN+rVV10", "program": "our DFT code", "values": {"volume": 23.47, "a": 3.607}, "minus_measured": {"volume": -0.05, "a": -0.003}, "volume_above_measured_percent": -0.2, "vCPU_hours": 0.072, "longest_run": "Our DFT code, r²SCAN+rVV10 relaxation (2 atoms, 2,048 k-points, 5 steps): 12 s on 4 vCPUs (Intel Xeon)"}, {"method": "SCAN", "program": "VASP 6.6.1", "values": {"volume": 23.47, "a": 3.607}, "minus_measured": {"volume": -0.05, "a": -0.003}, "volume_above_measured_percent": -0.2}], "hybrid functionals": [{"method": "B3LYP", "program": "our DFT code", "values": {"volume": 24.94, "a": 3.681}, "minus_measured": {"volume": 1.42, "a": 0.071}, "volume_above_measured_percent": 6.0, "vCPU_hours": 1.3, "longest_run": "Our DFT code, B3LYP relaxation (2 atoms, 11×11×11 k-mesh, 4 steps): 4.5 min on 16 vCPUs (Intel Xeon)"}, {"method": "HSE06", "program": "our DFT code", "values": {"volume": 24.22, "a": 3.645}, "minus_measured": {"volume": 0.7, "a": 0.035}, "volume_above_measured_percent": 3.0, "vCPU_hours": 0.63, "longest_run": "Our DFT code, HSE06 relaxation (2 atoms, 11×11×11 k-mesh, 4 steps): 2.1 min on 16 vCPUs (Intel Xeon)"}, {"method": "HSE06", "program": "VASP 6.6.1", "values": {"volume": 24.17, "a": 3.643}, "minus_measured": {"volume": 0.65, "a": 0.033}, "volume_above_measured_percent": 2.8}, {"method": "HSE06+D3", "program": "our DFT code", "values": {"volume": 22.74, "a": 3.569}, "minus_measured": {"volume": -0.78, "a": -0.041}, "volume_above_measured_percent": -3.3, "vCPU_hours": 0.66, "longest_run": "Our DFT code, HSE06+D3 relaxation (2 atoms, 11×11×11 k-mesh, 4 steps): 2.2 min on 16 vCPUs (Intel Xeon)"}, {"method": "HSEsol", "program": "our DFT code", "values": {"volume": 23.35, "a": 3.601}, "minus_measured": {"volume": -0.17, "a": -0.009}, "volume_above_measured_percent": -0.7, "vCPU_hours": 0.51, "longest_run": "Our DFT code, HSEsol relaxation (2 atoms, 11×11×11 k-mesh, 4 steps): 99 s on 16 vCPUs (Intel Xeon)"}, {"method": "PBE0", "program": "our DFT code", "values": {"volume": 24.19, "a": 3.644}, "minus_measured": {"volume": 0.67, "a": 0.034}, "volume_above_measured_percent": 2.8, "vCPU_hours": 0.88, "longest_run": "Our DFT code, PBE0 relaxation (2 atoms, 11×11×11 k-mesh, 4 steps): 3.0 min on 16 vCPUs (Intel Xeon)"}, {"method": "r²SCAN0", "program": "our DFT code", "values": {"volume": 23.97, "a": 3.633}, "minus_measured": {"volume": 0.45, "a": 0.023}, "volume_above_measured_percent": 1.9, "vCPU_hours": 0.73, "longest_run": "Our DFT code, r²SCAN0 relaxation (2 atoms, 11×11×11 k-mesh, 4 steps): 2.5 min on 16 vCPUs (AMD EPYC)"}, {"method": "r²SCANh", "program": "our DFT code", "values": {"volume": 23.9, "a": 3.629}, "minus_measured": {"volume": 0.38, "a": 0.019}, "volume_above_measured_percent": 1.6, "vCPU_hours": 0.39, "longest_run": "Our DFT code, r²SCANh relaxation (2 atoms, 11×11×11 k-mesh, 3 steps): 72 s on 16 vCPUs (Intel Xeon)"}]}, "without_a_value": [{"methods": ["AM05 in VASP"], "why": "Our set-up doesn't run it."}, {"methods": ["optB88-vdW in VASP"], "why": "Our set-up doesn't run it."}, {"methods": ["r²SCAN-L in VASP"], "why": "Our set-up doesn't run it."}, {"methods": ["OFR2 in VASP"], "why": "Our set-up doesn't run it."}]}